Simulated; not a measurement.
{"formula": "HoAu2", "space_group": "I4/mmm", "property": "cell", "units": {"volume": "Å³ per atom", "a": "Å", "c": "Å"}, "notes": ["The measured volume is a single paper's, mostly at room temperature, and other papers' can differ from it by 1 or 2%.", "A calculated cell leaves out zero-point and thermal expansion, unless its method names them.", "The starting structure is a measured one from the Crystallography Open Database, with 3 atoms in the primitive cell.", "Our PAW files hold the 4f electrons of Ho in the core, as those of a trivalent ion, so its 4f moments and levels are left out unless a method treats that shell by name.", "A method without structure_from relaxed the crystal itself. Its time sums all of its runs on this crystal, with any search of magnetic orders. A method with structure_from starts from that ground state, whose runs its time leaves out, and so does one with relaxed_again_from, which then relaxes the crystal by its own method. Runs on elements and free atoms, which many crystals share, are mostly left out too. Machines differ, so like runs' times can differ severalfold. K-points are counted before symmetry."], "measured": [{"quantity": "volume", "value": 20.14, "conditions": "at an unlisted temperature", "source": "Atoji, The Journal of Chemical Physics, 1972; COD 1510419"}, {"quantity": "a", "value": 3.677, "conditions": "at an unlisted temperature", "source": "Atoji, The Journal of Chemical Physics, 1972; COD 1510419"}, {"quantity": "c", "value": 8.94, "conditions": "at an unlisted temperature", "source": "Atoji, The Journal of Chemical Physics, 1972; COD 1510419"}], "calculated": {"learned potentials": [{"method": "MACE-MPA-0 (a learned potential that was trained on PBE), at its own relaxed structure and not DFT's", "program": "UPET 0.3.1; MACE 0.3.16; ASE 3.30", "calculation": "a look by learned potentials", "values": {"volume": 21.13}, "minus_measured": {"volume": 0.99}, "vCPU_hours": 0.2, "longest_run": "The learned potentials MACE-MPA-0, PET-MAD, PET-OMat and PET-OMATPES, relaxation in each (1 atom): 28 s on 4 vCPUs (AMD EPYC)", "time_is_shared_with": ["PET-OMat"]}, {"method": "PET-OMat (a learned potential that was trained on PBE), at its own relaxed structure and not DFT's", "program": "UPET 0.3.1; MACE 0.3.16; ASE 3.30", "calculation": "a look by learned potentials", "values": {"volume": 20.91}, "minus_measured": {"volume": 0.77}, "vCPU_hours": 0.2, "longest_run": "The learned potentials MACE-MPA-0, PET-MAD, PET-OMat and PET-OMATPES, relaxation in each (1 atom): 28 s on 4 vCPUs (AMD EPYC)", "time_is_shared_with": ["MACE-MPA-0"]}], "the local density approximation": [{"method": "LDA", "program": "our DFT code", "values": {"volume": 19.26, "a": 3.624, "c": 8.799}, "minus_measured": {"volume": -0.88, "a": -0.053, "c": -0.141}, "volume_above_measured_percent": -4.4, "vCPU_hours": 0.051, "longest_run": "Our DFT code, LDA relaxation (3 atoms, 3,888 k-points, 7 steps): 27 s on 4 vCPUs (AMD EPYC)"}], "GGAs": [{"method": "AM05", "program": "VASP 6.6.1", "values": {"volume": 19.84, "a": 3.659, "c": 8.894}, "minus_measured": {"volume": -0.3, "a": -0.018, "c": -0.046}, "volume_above_measured_percent": -1.5}, {"method": "BLYP", "program": "our DFT code", "values": {"volume": 22.36, "a": 3.829, "c": 9.151}, "minus_measured": {"volume": 2.22, "a": 0.152, "c": 0.211}, "volume_above_measured_percent": 11.0, "vCPU_hours": 0.049, "longest_run": "Our DFT code, BLYP relaxation (3 atoms, 3,200 k-points, 5 steps): 22 s on 4 vCPUs (AMD EPYC)"}, {"method": "PBE", "program": "VASP 6.6.1", "values": {"volume": 20.95, "a": 3.729, "c": 9.038}, "minus_measured": {"volume": 0.81, "a": 0.052, "c": 0.098}, "volume_above_measured_percent": 4.0}, {"method": "PBE", "program": "our DFT code", "values": {"volume": 20.96, "a": 3.731, "c": 9.031}, "minus_measured": {"volume": 0.82, "a": 0.054, "c": 0.091}, "volume_above_measured_percent": 4.0, "vCPU_hours": 0.043, "longest_run": "Our DFT code, PBE relaxation (3 atoms, 3,888 k-points, 4 steps): 20 s on 4 vCPUs (AMD EPYC)"}, {"method": "PBEsol", "program": "our DFT code", "values": {"volume": 19.86, "a": 3.661, "c": 8.891}, "minus_measured": {"volume": -0.28, "a": -0.016, "c": -0.049}, "volume_above_measured_percent": -1.4, "vCPU_hours": 0.04, "longest_run": "Our DFT code, PBEsol relaxation (3 atoms, 3,888 k-points, 4 steps): 16 s on 4 vCPUs (AMD EPYC)"}, {"method": "PBEsol", "program": "VASP 6.6.1", "values": {"volume": 19.86, "a": 3.662, "c": 8.888}, "minus_measured": {"volume": -0.28, "a": -0.015, "c": -0.052}, "volume_above_measured_percent": -1.4}, {"method": "revPBE", "program": "our DFT code", "values": {"volume": 21.43, "a": 3.761, "c": 9.091}, "minus_measured": {"volume": 1.29, "a": 0.084, "c": 0.151}, "volume_above_measured_percent": 6.4, "vCPU_hours": 0.048, "longest_run": "Our DFT code, revPBE relaxation (3 atoms, 3,888 k-points, 4 steps): 21 s on 4 vCPUs (AMD EPYC)"}, {"method": "RPBE", "program": "our DFT code", "values": {"volume": 21.63, "a": 3.773, "c": 9.116}, "minus_measured": {"volume": 1.49, "a": 0.096, "c": 0.176}, "volume_above_measured_percent": 7.4, "vCPU_hours": 0.049, "longest_run": "Our DFT code, RPBE relaxation (3 atoms, 3,888 k-points, 4 steps): 21 s on 4 vCPUs (AMD EPYC)"}], "GGAs with dispersion forces": [{"method": "BEEF-vdW", "program": "VASP 6.6.1", "values": {"volume": 21.47, "a": 3.755, "c": 9.137}, "minus_measured": {"volume": 1.33, "a": 0.078, "c": 0.197}, "volume_above_measured_percent": 6.6}, {"method": "optB86b-vdW", "program": "VASP 6.6.1", "values": {"volume": 20.33, "a": 3.689, "c": 8.96}, "minus_measured": {"volume": 0.19, "a": 0.012, "c": 0.02}, "volume_above_measured_percent": 0.9}, {"method": "optB88-vdW", "program": "VASP 6.6.1", "values": {"volume": 20.81, "a": 3.722, "c": 9.01}, "minus_measured": {"volume": 0.67, "a": 0.045, "c": 0.07}, "volume_above_measured_percent": 3.3}, {"method": "PBE+D3", "program": "our DFT code", "values": {"volume": 20.12, "a": 3.673, "c": 8.95}, "minus_measured": {"volume": -0.02, "a": -0.004, "c": 0.01}, "volume_above_measured_percent": -0.1, "vCPU_hours": 0.04, "longest_run": "Our DFT code, PBE+D3 relaxation (3 atoms, 3,888 k-points, 4 steps): 17 s on 4 vCPUs (AMD EPYC)"}, {"method": "rev-vdW-DF2", "program": "VASP 6.6.1", "values": {"volume": 20.4, "a": 3.694, "c": 8.969}, "minus_measured": {"volume": 0.26, "a": 0.017, "c": 0.029}, "volume_above_measured_percent": 1.3}, {"method": "revPBE+D3", "program": "our DFT code", "values": {"volume": 19.85, "a": 3.65, "c": 8.936}, "minus_measured": {"volume": -0.29, "a": -0.027, "c": -0.004}, "volume_above_measured_percent": -1.5, "vCPU_hours": 0.049, "longest_run": "Our DFT code, revPBE+D3 relaxation (3 atoms, 3,888 k-points, 5 steps): 22 s on 4 vCPUs (AMD EPYC)"}, {"method": "rVV10", "program": "VASP 6.6.1", "values": {"volume": 21.46, "a": 3.757, "c": 9.126}, "minus_measured": {"volume": 1.32, "a": 0.08, "c": 0.186}, "volume_above_measured_percent": 6.6}, {"method": "vdW-DF-cx", "program": "VASP 6.6.1", "values": {"volume": 19.97, "a": 3.666, "c": 8.919}, "minus_measured": {"volume": -0.17, "a": -0.011, "c": -0.021}, "volume_above_measured_percent": -0.8}, {"method": "vdW-DF2", "program": "VASP 6.6.1", "values": {"volume": 23.19, "a": 3.867, "c": 9.302}, "minus_measured": {"volume": 3.05, "a": 0.19, "c": 0.362}, "volume_above_measured_percent": 15.1}, {"method": "vdW-DF3-opt2", "program": "VASP 6.6.1", "values": {"volume": 20.31, "a": 3.689, "c": 8.953}, "minus_measured": {"volume": 0.17, "a": 0.012, "c": 0.013}, "volume_above_measured_percent": 0.8}], "meta-GGAs": [{"method": "LAK", "program": "VASP 6.6.1", "values": {"volume": 21.84, "a": 3.777, "c": 9.188}, "minus_measured": {"volume": 1.7, "a": 0.1, "c": 0.248}, "volume_above_measured_percent": 8.4}, {"method": "MS2", "program": "VASP 6.6.1", "values": {"volume": 19.85, "a": 3.66, "c": 8.892}, "minus_measured": {"volume": -0.29, "a": -0.017, "c": -0.048}, "volume_above_measured_percent": -1.5}, {"method": "OFR2", "program": "VASP 6.6.1", "values": {"volume": 20.0, "a": 3.673, "c": 8.894}, "minus_measured": {"volume": -0.14, "a": -0.004, "c": -0.046}, "volume_above_measured_percent": -0.7}, {"method": "revTPSS", "program": "VASP 6.6.1", "values": {"volume": 19.94, "a": 3.658, "c": 8.939}, "minus_measured": {"volume": -0.2, "a": -0.019, "c": -0.001}, "volume_above_measured_percent": -1.0}, {"method": "r²SCAN", "program": "our DFT code", "values": {"volume": 20.44, "a": 3.701, "c": 8.955}, "minus_measured": {"volume": 0.3, "a": 0.024, "c": 0.015}, "volume_above_measured_percent": 1.5}, {"method": "r²SCAN", "program": "VASP 6.6.1", "values": {"volume": 20.47, "a": 3.703, "c": 8.958}, "minus_measured": {"volume": 0.33, "a": 0.026, "c": 0.018}, "volume_above_measured_percent": 1.6}, {"method": "r²SCAN+D3", "program": "our DFT code", "values": {"volume": 20.07, "a": 3.674, "c": 8.921}, "minus_measured": {"volume": -0.07, "a": -0.003, "c": -0.019}, "volume_above_measured_percent": -0.4, "vCPU_hours": 0.082, "longest_run": "Our DFT code, r²SCAN+D3 relaxation (3 atoms, 3,888 k-points, 5 steps): 11 s on 16 vCPUs (Intel Xeon)"}, {"method": "r²SCAN+D4", "program": "our DFT code", "values": {"volume": 20.22, "a": 3.686, "c": 8.933}, "minus_measured": {"volume": 0.08, "a": 0.009, "c": -0.007}, "volume_above_measured_percent": 0.4, "vCPU_hours": 0.084, "longest_run": "Our DFT code, r²SCAN+D4 relaxation (3 atoms, 3,888 k-points, 5 steps): 12 s on 16 vCPUs (Intel Xeon)"}, {"method": "r²SCAN+rVV10", "program": "our DFT code", "values": {"volume": 20.08, "a": 3.674, "c": 8.923}, "minus_measured": {"volume": -0.06, "a": -0.003, "c": -0.017}, "volume_above_measured_percent": -0.3}, {"method": "SCAN", "program": "VASP 6.6.1", "values": {"volume": 19.93, "a": 3.671, "c": 8.874}, "minus_measured": {"volume": -0.21, "a": -0.006, "c": -0.066}, "volume_above_measured_percent": -1.0}], "hybrid functionals": [{"method": "B3LYP", "program": "our DFT code", "values": {"volume": 21.69, "a": 3.784, "c": 9.089}, "minus_measured": {"volume": 1.55, "a": 0.107, "c": 0.149}, "volume_above_measured_percent": 7.7, "vCPU_hours": 0.91, "longest_run": "Our DFT code, B3LYP relaxation (3 atoms, 432 k-points, 5 steps): 3.1 min on 16 vCPUs (Intel Xeon)"}, {"method": "HSE06", "program": "our DFT code", "values": {"volume": 20.53, "a": 3.703, "c": 8.98}, "minus_measured": {"volume": 0.39, "a": 0.026, "c": 0.04}, "volume_above_measured_percent": 1.9, "vCPU_hours": 0.75, "longest_run": "Our DFT code, HSE06 relaxation (3 atoms, 432 k-points, 4 steps): 2.1 min on 16 vCPUs (AMD EPYC)"}, {"method": "HSE06+D3", "program": "our DFT code", "values": {"volume": 19.41, "a": 3.625, "c": 8.862}, "minus_measured": {"volume": -0.73, "a": -0.052, "c": -0.078}, "volume_above_measured_percent": -3.6, "vCPU_hours": 1.4, "longest_run": "Our DFT code, HSE06+D3 relaxation (3 atoms, 432 k-points, 6 steps): 5.0 min on 16 vCPUs (Intel Xeon)"}, {"method": "HSEsol", "program": "our DFT code", "values": {"volume": 19.83, "a": 3.659, "c": 8.888}, "minus_measured": {"volume": -0.31, "a": -0.018, "c": -0.052}, "volume_above_measured_percent": -1.6, "vCPU_hours": 0.54, "longest_run": "Our DFT code, HSEsol relaxation (3 atoms, 432 k-points, 5 steps): 1.7 min on 16 vCPUs (AMD EPYC)"}, {"method": "PBE0", "program": "our DFT code", "values": {"volume": 20.52, "a": 3.701, "c": 8.991}, "minus_measured": {"volume": 0.38, "a": 0.024, "c": 0.051}, "volume_above_measured_percent": 1.9, "vCPU_hours": 0.73, "longest_run": "Our DFT code, PBE0 relaxation (3 atoms, 432 k-points, 4 steps): 2.4 min on 16 vCPUs (AMD EPYC)"}, {"method": "r²SCAN0", "program": "our DFT code", "values": {"volume": 20.26, "a": 3.686, "c": 8.944}, "minus_measured": {"volume": 0.12, "a": 0.009, "c": 0.004}, "volume_above_measured_percent": 0.6, "vCPU_hours": 0.84, "longest_run": "Our DFT code, r²SCAN0 relaxation (3 atoms, 432 k-points, 4 steps): 2.8 min on 16 vCPUs (AMD EPYC)"}, {"method": "r²SCANh", "program": "our DFT code", "values": {"volume": 20.34, "a": 3.694, "c": 8.946}, "minus_measured": {"volume": 0.2, "a": 0.017, "c": 0.006}, "volume_above_measured_percent": 1.0, "vCPU_hours": 0.58, "longest_run": "Our DFT code, r²SCANh relaxation (3 atoms, 432 k-points, 4 steps): 1.9 min on 16 vCPUs (AMD EPYC)"}]}, "without_a_value": [{"methods": ["HSE06 in VASP"], "why": "Our set-up doesn't run it."}, {"methods": ["r²SCAN in ABINIT"], "why": "Our set-up doesn't run it."}, {"methods": ["r²SCAN-L in VASP"], "why": "Our set-up doesn't run it."}]}